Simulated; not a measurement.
{"formula": "BeO", "space_group": "P6_3mc", "property": "heat capacity and entropy", "units": {"heat capacity": "J/(K·mol of atoms)", "standard entropy": "J/(K·mol of atoms)"}, "notes": ["A measured heat capacity is at constant pressure, and so tends to lie above one at constant volume. It also includes any share of the spins and of the conduction electrons.", "A measured entropy includes any share of the spins and of the conduction electrons, and what expansion adds, which a value at a fixed volume leaves out.", "The starting structure is a measured one from the Crystallography Open Database, with 4 atoms in the primitive cell.", "A method without structure_from relaxed the crystal itself. Its time sums all of its runs on this crystal, with any search of magnetic orders. A method with structure_from starts from that ground state, whose runs its time leaves out, and so does one with relaxed_again_from, which then relaxes the crystal by its own method. Runs on elements and free atoms, which many crystals share, are mostly left out too. Machines differ, so like runs' times can differ severalfold. K-points are counted before symmetry."], "measured": [{"quantity": "heat capacity", "value": 12.8, "conditions": "at 298 K, from a thermochemical table", "source": "quoted by the CRC Handbook of Chemistry and Physics, 2000"}, {"quantity": "standard entropy", "value": 6.9, "conditions": "at 298 K, from a thermochemical table", "source": "quoted by the CRC Handbook of Chemistry and Physics, 2000"}], "calculated": {"learned potentials": [{"method": "PET-MAD", "program": "the learned potential PET-MAD", "relaxed_again_from": "r²SCAN", "calculation": "harmonic phonons in a learned potential", "qualified_as": {"heat capacity": "harmonic, at constant volume, on a structure that the potential relaxed and DFT didn't, at 298 K", "standard entropy": "harmonic, on a structure that the potential relaxed and DFT didn't, at 298 K"}, "values": {"heat capacity": 12.6, "standard entropy": 6.85}, "minus_measured": {"heat capacity": -0.2, "standard entropy": -0.05}, "vCPU_hours": 0.039, "longest_run": "phonopy, phonon spectrum and thermal properties from given force constants (4 atoms): 2 s on 4 vCPUs (AMD EPYC)"}, {"method": "PET-MAD, quasi-harmonic to first order, at constant pressure, on a structure that the potential relaxed and DFT didn't, at 300 K", "program": "the learned potential PET-MAD", "relaxed_again_from": "r²SCAN", "calculation": "quasi-harmonic phonons in a learned potential", "values": {"heat capacity": 13.0}, "minus_measured": {"heat capacity": 0.2}, "vCPU_hours": 0.1, "longest_run": "The learned potential PET-MAD, relaxation, and quasi-harmonic phonons in supercells (4-atom unit cell): 79 s on 4 vCPUs (AMD EPYC)"}, {"method": "PET-OMAD", "program": "the learned potential PET-OMAD", "relaxed_again_from": "r²SCAN", "calculation": "harmonic phonons in a learned potential", "qualified_as": {"heat capacity": "harmonic, at constant volume, on a structure that the potential relaxed and DFT didn't, at 298 K", "standard entropy": "harmonic, on a structure that the potential relaxed and DFT didn't, at 298 K"}, "values": {"heat capacity": 13.1, "standard entropy": 7.43}, "minus_measured": {"heat capacity": 0.3, "standard entropy": 0.53}, "vCPU_hours": 0.032, "longest_run": "phonopy, phonon spectrum and thermal properties from given force constants (4 atoms): 3 s on 4 vCPUs (AMD EPYC)"}, {"method": "PET-OMAD, quasi-harmonic to first order, at constant pressure, on a structure that the potential relaxed and DFT didn't, at 300 K", "program": "the learned potential PET-OMAD", "relaxed_again_from": "r²SCAN", "calculation": "quasi-harmonic phonons in a learned potential", "values": {"heat capacity": 13.5}, "minus_measured": {"heat capacity": 0.7}, "vCPU_hours": 0.092, "longest_run": "The learned potential PET-OMAD, relaxation, and quasi-harmonic phonons in supercells (4-atom unit cell): 75 s on 4 vCPUs (AMD EPYC)"}, {"method": "PET-OMat", "program": "the learned potential PET-OMat", "relaxed_again_from": "r²SCAN", "calculation": "harmonic phonons in a learned potential", "qualified_as": {"heat capacity": "harmonic, at constant volume, on a structure that the potential relaxed and DFT didn't, at 298 K", "standard entropy": "harmonic, on a structure that the potential relaxed and DFT didn't, at 298 K"}, "values": {"heat capacity": 13.4, "standard entropy": 7.66}, "minus_measured": {"heat capacity": 0.6, "standard entropy": 0.76}, "vCPU_hours": 0.033, "longest_run": "phonopy, phonon spectrum and thermal properties from given force constants (4 atoms): 3 s on 4 vCPUs (AMD EPYC)"}, {"method": "PET-OMat, quasi-harmonic to first order, at constant pressure, on a structure that the potential relaxed and DFT didn't, at 300 K", "program": "the learned potential PET-OMat", "relaxed_again_from": "r²SCAN", "calculation": "quasi-harmonic phonons in a learned potential", "values": {"heat capacity": 13.6}, "minus_measured": {"heat capacity": 0.8}, "vCPU_hours": 0.08, "longest_run": "The learned potential PET-OMat, relaxation, and quasi-harmonic phonons in supercells (4-atom unit cell): 63 s on 4 vCPUs (AMD EPYC)"}], "GGAs": [{"method": "PBEsol", "program": "dft", "relaxed_again_from": "r²SCAN", "calculation": "harmonic phonons", "qualified_as": {"heat capacity": "harmonic, at constant volume, at 298 K, on the crystal relaxed again in that", "standard entropy": "harmonic, at 298 K, on the crystal relaxed again in that"}, "values": {"heat capacity": 12.8, "standard entropy": 7.09}, "minus_measured": {"heat capacity": 0.0, "standard entropy": 0.19}, "vCPU_hours": 1.7, "longest_run": "PBEsol single point (24 atoms, 108 k-points): 24 s on 4 vCPUs (Intel Xeon)"}, {"method": "PBEsol, quasi-harmonic to first order, at constant pressure, with the electrons' part, if any, at 300 K, on the crystal relaxed again in that", "program": "The DFT code; the learned potential PET-OMAD; the learned potential PET-MAD; the learned potential PET-OMat", "relaxed_again_from": "r²SCAN", "calculation": "quasi-harmonic phonons", "notes": ["Learned potentials only chose its wavevectors and screened its stability."], "caution": "Some of these results are doubtful; see the notes after them.", "values": {"heat capacity": 13.2}, "minus_measured": {"heat capacity": 0.4}, "vCPU_hours": 1.1, "longest_run": "PBEsol single point (16 atoms, 96 k-points): 12 s on 4 vCPUs (Intel Xeon)", "notes_on_the_results": {"notes": ["At 100 K these wavevectors give 0.3, which may be far off, since they stand poorly for the lowest modes."]}}], "meta-GGAs": [{"method": "r²SCAN", "program": "dft", "structure_from": "r²SCAN", "calculation": "harmonic phonons", "qualified_as": {"heat capacity": "harmonic, at constant volume, at 298 K", "standard entropy": "harmonic, at 298 K"}, "values": {"heat capacity": 12.5, "standard entropy": 6.74}, "minus_measured": {"heat capacity": -0.3, "standard entropy": -0.16}, "vCPU_hours": 4.3, "longest_run": "r²SCAN single point (12 atoms, 216 k-points): 29 s on 4 vCPUs (Intel Xeon)"}, {"method": "r²SCAN, quasi-harmonic to first order, at constant pressure, with the electrons' part, if any, at 300 K", "program": "The DFT code; the learned potential PET-OMAD; the learned potential PET-MAD; the learned potential PET-OMat", "structure_from": "r²SCAN", "calculation": "quasi-harmonic phonons", "notes": ["Learned potentials only chose its wavevectors and screened its stability."], "caution": "Some of these results are doubtful; see the notes after them.", "values": {"heat capacity": 12.9}, "minus_measured": {"heat capacity": 0.1}, "vCPU_hours": 2.5, "longest_run": "r²SCAN single point (16 atoms, 96 k-points): 32 s on 4 vCPUs (Intel Xeon)", "notes_on_the_results": {"notes": ["At 100 K these wavevectors give 0.3, which may be far off, since they stand poorly for the lowest modes."]}}]}}